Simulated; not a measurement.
{"formula": "GdRh2", "space_group": "Fd-3m", "property": "magnetic order and moments", "units": {"net spin moment": "μB per formula unit"}, "notes": ["A measured moment includes the orbital part, which a calculation without spin–orbit coupling leaves out.", "The starting structure is a calculated one from the Materials Project, with 6 atoms in the primitive cell.", "Each ground state has the lowest of a few collinear magnetic orders, which needn't be the real crystal's.", "A method without structure_from relaxed the crystal itself. Its time sums all of its runs on this crystal, with any search of magnetic orders. A method with structure_from starts from that ground state, whose runs its time leaves out, and so does one with relaxed_again_from, which then relaxes the crystal by its own method. Runs on elements and free atoms, which many crystals share, are mostly left out too. Machines differ, so like runs' times can differ severalfold. K-points are counted before symmetry."], "measured": [{"quantity": "net moment", "value": 7, "conditions": "roughly, by magnetic measurements", "source": "Tari et al., Journal of the Less-Common Metals, 1981"}], "calculated": {"the local density approximation": [{"method": "LDA, of the spins alone", "program": "our DFT code", "values": {"net spin moment": 7.01}, "minus_measured": {"net spin moment": 0.01}, "magnetic_order": "ferromagnetic, undecided", "vCPU_hours": 0.26, "longest_run": "Our DFT code, LDA single point (12 atoms, 256 k-points, spin-polarised, light settings): 40 s on 4 vCPUs (Intel Xeon)"}], "GGAs": [{"method": "AM05, of the spins alone", "program": "VASP 6.6.1", "values": {"net spin moment": 6.98}, "minus_measured": {"net spin moment": -0.02}, "magnetic_order": "ferromagnetic, undecided"}, {"method": "BLYP, of the spins alone", "program": "our DFT code", "values": {"net spin moment": 7.0}, "minus_measured": {"net spin moment": 0.0}, "magnetic_order": "ferromagnetic, undecided", "vCPU_hours": 0.29, "longest_run": "Our DFT code, BLYP single point (12 atoms, 216 k-points, spin-polarised, light settings): 56 s on 4 vCPUs (Intel Xeon)"}, {"method": "PBE, of the spins alone", "program": "VASP 6.6.1", "values": {"net spin moment": 6.98}, "minus_measured": {"net spin moment": -0.02}, "magnetic_order": "ferromagnetic, undecided"}, {"method": "PBE, of the spins alone", "program": "our DFT code", "values": {"net spin moment": 7.01}, "minus_measured": {"net spin moment": 0.01}, "magnetic_order": "ferromagnetic", "vCPU_hours": 0.28, "longest_run": "Our DFT code, PBE single point (12 atoms, 256 k-points, spin-polarised, light settings): 42 s on 4 vCPUs (Intel Xeon)"}, {"method": "PBEsol, of the spins alone", "program": "our DFT code", "values": {"net spin moment": 7.01}, "minus_measured": {"net spin moment": 0.01}, "magnetic_order": "ferromagnetic", "vCPU_hours": 0.22, "longest_run": "Our DFT code, PBEsol single point (12 atoms, 256 k-points, spin-polarised, light settings): 43 s on 4 vCPUs (Intel Xeon)"}, {"method": "PBEsol, of the spins alone", "program": "VASP 6.6.1", "values": {"net spin moment": 6.98}, "minus_measured": {"net spin moment": -0.02}, "magnetic_order": "ferromagnetic, undecided"}, {"method": "revPBE, of the spins alone", "program": "our DFT code", "values": {"net spin moment": 7.01}, "minus_measured": {"net spin moment": 0.01}, "magnetic_order": "ferromagnetic", "vCPU_hours": 0.26, "longest_run": "Our DFT code, revPBE single point with band energies (6 atoms, 1,024 k-points, bands at 72 k-points, spin-polarised): 31 s on 4 vCPUs (Intel Xeon)"}, {"method": "RPBE, of the spins alone", "program": "our DFT code", "values": {"net spin moment": 7.01}, "minus_measured": {"net spin moment": 0.01}, "magnetic_order": "ferromagnetic", "vCPU_hours": 0.29, "longest_run": "Our DFT code, RPBE single point (12 atoms, 216 k-points, spin-polarised, light settings): 54 s on 4 vCPUs (Intel Xeon)"}], "GGAs with dispersion forces": [{"method": "BEEF-vdW, of the spins alone", "program": "VASP 6.6.1", "values": {"net spin moment": 6.97}, "minus_measured": {"net spin moment": -0.03}, "magnetic_order": "ferromagnetic, undecided"}, {"method": "optB86b-vdW, of the spins alone", "program": "VASP 6.6.1", "values": {"net spin moment": 6.98}, "minus_measured": {"net spin moment": -0.02}, "magnetic_order": "ferromagnetic, undecided"}, {"method": "optB88-vdW, of the spins alone", "program": "VASP 6.6.1", "values": {"net spin moment": 6.97}, "minus_measured": {"net spin moment": -0.03}, "magnetic_order": "ferromagnetic, undecided"}, {"method": "PBE+D3, of the spins alone", "program": "our DFT code", "values": {"net spin moment": 7.01}, "minus_measured": {"net spin moment": 0.01}, "magnetic_order": "ferromagnetic", "vCPU_hours": 0.29, "longest_run": "Our DFT code, PBE+D3 single point (12 atoms, 216 k-points, spin-polarised, light settings): 55 s on 4 vCPUs (Intel Xeon)"}, {"method": "rev-vdW-DF2, of the spins alone", "program": "VASP 6.6.1", "values": {"net spin moment": 6.98}, "minus_measured": {"net spin moment": -0.02}, "magnetic_order": "ferromagnetic, undecided"}, {"method": "revPBE+D3, of the spins alone", "program": "our DFT code", "values": {"net spin moment": 7.01}, "minus_measured": {"net spin moment": 0.01}, "magnetic_order": "ferromagnetic", "vCPU_hours": 0.22, "longest_run": "Our DFT code, revPBE+D3 single point with band energies (6 atoms, 1,024 k-points, bands at 83 k-points, spin-polarised): 37 s on 4 vCPUs (Intel Xeon)"}, {"method": "rVV10, of the spins alone", "program": "VASP 6.6.1", "values": {"net spin moment": 6.98}, "minus_measured": {"net spin moment": -0.02}, "magnetic_order": "ferromagnetic, undecided"}, {"method": "vdW-DF-cx, of the spins alone", "program": "VASP 6.6.1", "values": {"net spin moment": 6.98}, "minus_measured": {"net spin moment": -0.02}, "magnetic_order": "ferromagnetic, undecided"}, {"method": "vdW-DF2, of the spins alone", "program": "VASP 6.6.1", "values": {"net spin moment": 6.96}, "minus_measured": {"net spin moment": -0.04}, "magnetic_order": "ferromagnetic, undecided"}, {"method": "vdW-DF3-opt2, of the spins alone", "program": "VASP 6.6.1", "values": {"net spin moment": 6.98}, "minus_measured": {"net spin moment": -0.02}, "magnetic_order": "ferromagnetic, undecided"}], "meta-GGAs": [{"method": "LAK, of the spins alone", "program": "VASP 6.6.1", "values": {"net spin moment": 6.97}, "minus_measured": {"net spin moment": -0.03}, "magnetic_order": "ferromagnetic"}, {"method": "r²SCAN+D3, of the spins alone", "program": "our DFT code", "values": {"net spin moment": 7.03}, "minus_measured": {"net spin moment": 0.03}, "magnetic_order": "ferromagnetic", "vCPU_hours": 0.52, "longest_run": "Our DFT code, r²SCAN+D3 single point with band energies (6 atoms, 1,024 k-points, bands at 83 k-points, spin-polarised): 39 s on 4 vCPUs (Intel Xeon)"}, {"method": "r²SCAN+D4, of the spins alone", "program": "our DFT code", "values": {"net spin moment": 7.03}, "minus_measured": {"net spin moment": 0.03}, "magnetic_order": "ferromagnetic", "vCPU_hours": 0.44, "longest_run": "Our DFT code, r²SCAN+D4 single point (12 atoms, 256 k-points, spin-polarised, light settings): 48 s on 4 vCPUs (Intel Xeon)"}, {"method": "r²SCAN+rVV10, of the spins alone", "program": "our DFT code", "values": {"net spin moment": 7.03}, "minus_measured": {"net spin moment": 0.03}, "magnetic_order": "ferromagnetic", "vCPU_hours": 0.41, "longest_run": "Our DFT code, r²SCAN+rVV10 single point (24 atoms, 108 k-points, spin-polarised, light settings): 24 s on 16 vCPUs (AMD EPYC)"}, {"method": "r²SCAN, of the spins alone", "program": "our DFT code", "values": {"net spin moment": 7.03}, "minus_measured": {"net spin moment": 0.03}, "magnetic_order": "ferromagnetic", "vCPU_hours": 0.41, "longest_run": "Our DFT code, r²SCAN single point (24 atoms, 108 k-points, spin-polarised, light settings): 27 s on 16 vCPUs (AMD EPYC)"}, {"method": "r²SCAN, of the spins alone", "program": "VASP 6.6.1", "values": {"net spin moment": 7.0}, "minus_measured": {"net spin moment": 0.0}, "magnetic_order": "ferromagnetic"}, {"method": "r²SCAN, of the spins alone", "program": "ABINIT 10.8.3", "values": {"net spin moment": 7.0}, "minus_measured": {"net spin moment": 0.0}, "magnetic_order": "ferromagnetic"}], "hybrid functionals": [{"method": "B3LYP, of the spins alone", "program": "our DFT code", "values": {"net spin moment": 6.98}, "minus_measured": {"net spin moment": -0.02}, "magnetic_order": "ferromagnetic, undecided", "vCPU_hours": 9.2, "longest_run": "Our DFT code, B3LYP relaxation (12 atoms, 64 k-points, spin-polarised, 5 steps): 20 min on 16 vCPUs (Intel Xeon)"}, {"method": "HSE06+D3, of the spins alone", "program": "our DFT code", "values": {"net spin moment": 6.96}, "minus_measured": {"net spin moment": -0.04}, "magnetic_order": "ferromagnetic, undecided", "vCPU_hours": 5.1, "longest_run": "Our DFT code, HSE06+D3 relaxation (12 atoms, 64 k-points, spin-polarised, 5 steps): 7.2 min on 16 vCPUs (AMD EPYC)"}, {"method": "HSE06, of the spins alone", "program": "our DFT code", "values": {"net spin moment": 6.92}, "minus_measured": {"net spin moment": -0.08}, "magnetic_order": "ferromagnetic, undecided", "vCPU_hours": 4.5, "longest_run": "Our DFT code, HSE06 relaxation (12 atoms, 64 k-points, spin-polarised, 4 steps): 6.3 min on 16 vCPUs (AMD EPYC)"}, {"method": "HSEsol, of the spins alone", "program": "our DFT code", "values": {"net spin moment": 6.95}, "minus_measured": {"net spin moment": -0.05}, "magnetic_order": "ferromagnetic, undecided", "vCPU_hours": 7.7, "longest_run": "Our DFT code, HSEsol relaxation (12 atoms, 64 k-points, spin-polarised, 5 steps): 15 min on 16 vCPUs (Intel Xeon)"}, {"method": "PBE0, of the spins alone", "program": "our DFT code", "values": {"net spin moment": 6.98}, "minus_measured": {"net spin moment": -0.02}, "magnetic_order": "ferromagnetic, undecided", "vCPU_hours": 7.5, "longest_run": "Our DFT code, PBE0 relaxation (12 atoms, 64 k-points, spin-polarised, 4 steps): 12 min on 16 vCPUs (Intel Xeon)"}, {"method": "r²SCAN0, of the spins alone", "program": "our DFT code", "values": {"net spin moment": 6.81}, "minus_measured": {"net spin moment": -0.19}, "magnetic_order": "ferromagnetic, undecided", "vCPU_hours": 11, "longest_run": "Our DFT code, r²SCAN0 relaxation (12 atoms, 64 k-points, spin-polarised, 5 steps): 24 min on 16 vCPUs (Intel Xeon)"}, {"method": "r²SCANh, of the spins alone", "program": "our DFT code", "values": {"net spin moment": 6.8}, "minus_measured": {"net spin moment": -0.2}, "magnetic_order": "ferromagnetic, undecided", "vCPU_hours": 5.0, "longest_run": "Our DFT code, r²SCANh relaxation (12 atoms, 64 k-points, spin-polarised, 4 steps): 5.9 min on 16 vCPUs (AMD EPYC)"}]}, "without_a_value": [{"methods": ["SCAN in VASP"], "why": "Our set-up doesn't run it."}, {"methods": ["revTPSS in VASP"], "why": "Our set-up doesn't run it."}, {"methods": ["MS2 in VASP"], "why": "Our set-up doesn't run it."}, {"methods": ["r²SCAN-L in VASP"], "why": "Our set-up doesn't run it."}, {"methods": ["OFR2 in VASP"], "why": "Our set-up doesn't run it."}]}